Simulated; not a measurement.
{"formula": "Fe2P", "space_group": "P-62m", "property": "cell", "units": {"volume": "Å³ per atom", "a": "Å", "c": "Å"}, "notes": ["The measured volume is a single paper's, mostly at room temperature, and other papers' can differ from it by 1 or 2%.", "A calculated cell leaves out zero-point and thermal expansion, unless its method names them.", "The starting structure is a measured one from the Crystallography Open Database, with 9 atoms in the primitive cell.", "The ground states with a U are in PBE+U (U = 3.5 eV on Fe).", "Each ground state has the lowest of a few collinear magnetic orders, which needn't be the real crystal's.", "A method without structure_from relaxed the crystal itself. Its time sums all of its runs on this crystal, with any search of magnetic orders. A method with structure_from starts from that ground state, whose runs its time leaves out, and so does one with relaxed_again_from, which then relaxes the crystal by its own method. Runs on elements and free atoms, which many crystals share, are mostly left out too. Machines differ, so like runs' times can differ severalfold. K-points are counted before symmetry."], "measured": [{"quantity": "volume", "value": 11.46, "conditions": "at 295 K", "source": "Fujii et al., Journal of the Physical Society of Japan, 1979; COD 9012615"}, {"quantity": "a", "value": 5.868, "conditions": "at 295 K", "source": "Fujii et al., Journal of the Physical Society of Japan, 1979; COD 9012615"}, {"quantity": "c", "value": 3.458, "conditions": "at 295 K", "source": "Fujii et al., Journal of the Physical Society of Japan, 1979; COD 9012615"}], "calculated": {"the local density approximation": [{"method": "LDA", "program": "our DFT code", "values": {"volume": 10.17, "a": 5.564, "c": 3.414}, "minus_measured": {"volume": -1.29, "a": -0.304, "c": -0.044}, "volume_above_measured_percent": -11.2, "magnetic_order": "ferromagnetic, undecided", "vCPU_hours": 5.3, "longest_run": "Our DFT code, LDA single point, with its SCF unconverged (18 atoms, 240 k-points, spin-polarised, light settings): 4.9 min on 4 vCPUs (AMD EPYC)"}], "GGAs": [{"method": "AM05", "program": "VASP 6.6.1", "values": {"volume": 10.47, "a": 5.641, "c": 3.421}, "minus_measured": {"volume": -0.99, "a": -0.227, "c": -0.037}, "volume_above_measured_percent": -8.6, "magnetic_order": "antiferromagnetic"}, {"method": "BLYP", "program": "our DFT code", "values": {"volume": 11.69, "a": 5.891, "c": 3.5}, "minus_measured": {"volume": 0.23, "a": 0.023, "c": 0.042}, "volume_above_measured_percent": 2.0, "magnetic_order": "ferromagnetic", "vCPU_hours": 3.4, "longest_run": "Our DFT code, BLYP relaxation (18 atoms, 294 k-points, spin-polarised, 14 steps): 4.1 min on 16 vCPUs (AMD EPYC)"}, {"method": "PBE", "program": "our DFT code", "values": {"volume": 11.1, "a": 5.8, "c": 3.43}, "minus_measured": {"volume": -0.36, "a": -0.068, "c": -0.028}, "volume_above_measured_percent": -3.1, "magnetic_order": "ferromagnetic", "vCPU_hours": 9.2, "longest_run": "Our DFT code, PBE relaxation (18 atoms, 294 k-points, spin-polarised, 8 steps): 19 min on 16 vCPUs (Intel Xeon)"}, {"method": "PBEsol", "program": "our DFT code", "values": {"volume": 10.54, "a": 5.653, "c": 3.426}, "minus_measured": {"volume": -0.92, "a": -0.215, "c": -0.032}, "volume_above_measured_percent": -8.0, "magnetic_order": "antiferromagnetic", "vCPU_hours": 2.2, "longest_run": "Our DFT code, PBEsol single point (9 atoms, 360 k-points, spin-polarised, light settings): 4.9 min on 4 vCPUs (AMD EPYC)"}, {"method": "revPBE", "program": "our DFT code", "values": {"volume": 11.28, "a": 5.835, "c": 3.444}, "minus_measured": {"volume": -0.18, "a": -0.033, "c": -0.014}, "volume_above_measured_percent": -1.5, "magnetic_order": "ferromagnetic", "vCPU_hours": 1.9, "longest_run": "Our DFT code, revPBE single point (9 atoms, 360 k-points, spin-polarised, light settings): 2.2 min on 4 vCPUs (AMD EPYC)"}, {"method": "RPBE", "program": "our DFT code", "values": {"volume": 11.35, "a": 5.848, "c": 3.45}, "minus_measured": {"volume": -0.11, "a": -0.02, "c": -0.008}, "volume_above_measured_percent": -0.9, "magnetic_order": "ferromagnetic", "vCPU_hours": 2.2, "longest_run": "Our DFT code, RPBE single point (9 atoms, 360 k-points, spin-polarised, light settings): 3.2 min on 4 vCPUs (Intel Xeon)"}, {"method": "PBEsol, at 300 K with vibrations, on the crystal relaxed again in that", "program": "Our DFT code; the learned potential PET-OMat", "relaxed_again_from": "r²SCAN", "calculation": "quasi-harmonic phonons", "magnetic_order_of_its_ground_state": "ferromagnetic", "notes": ["Learned potentials only chose its wavevectors and screened its stability."], "values": {"volume": 10.81}, "details": {"volume": "and 10.67 without them"}, "minus_measured": {"volume": -0.65}, "vCPU_hours": 6.6, "longest_run": "Our DFT code, PBEsol single point (18 atoms, 150 k-points, spin-polarised): 81 s on 16 vCPUs (AMD EPYC)"}], "GGAs with dispersion forces": [{"method": "BEEF-vdW", "program": "VASP 6.6.1", "values": {"volume": 11.18, "a": 5.824, "c": 3.425}, "minus_measured": {"volume": -0.28, "a": -0.044, "c": -0.033}, "volume_above_measured_percent": -2.4, "magnetic_order": "ferromagnetic"}, {"method": "optB86b-vdW", "program": "VASP 6.6.1", "values": {"volume": 10.93, "a": 5.761, "c": 3.424}, "minus_measured": {"volume": -0.53, "a": -0.107, "c": -0.034}, "volume_above_measured_percent": -4.6, "magnetic_order": "ferromagnetic, undecided"}, {"method": "optB88-vdW", "program": "VASP 6.6.1", "values": {"volume": 11.15, "a": 5.805, "c": 3.439}, "minus_measured": {"volume": -0.31, "a": -0.063, "c": -0.019}, "volume_above_measured_percent": -2.7, "magnetic_order": "ferromagnetic"}, {"method": "PBE+D3", "program": "our DFT code", "values": {"volume": 10.76, "a": 5.74, "c": 3.396}, "minus_measured": {"volume": -0.7, "a": -0.128, "c": -0.062}, "volume_above_measured_percent": -6.1, "magnetic_order": "ferromagnetic, undecided", "vCPU_hours": 2.9, "longest_run": "Our DFT code, PBE+D3 relaxation (18 atoms, 240 k-points, spin-polarised, 11 steps): 5.3 min on 16 vCPUs (Intel Xeon)"}, {"method": "rev-vdW-DF2", "program": "VASP 6.6.1", "values": {"volume": 10.95, "a": 5.762, "c": 3.428}, "minus_measured": {"volume": -0.51, "a": -0.106, "c": -0.03}, "volume_above_measured_percent": -4.4, "magnetic_order": "ferromagnetic, undecided"}, {"method": "revPBE+D3", "program": "our DFT code", "values": {"volume": 10.62, "a": 5.719, "c": 3.374}, "minus_measured": {"volume": -0.84, "a": -0.149, "c": -0.084}, "volume_above_measured_percent": -7.3, "magnetic_order": "ferromagnetic", "vCPU_hours": 2.9, "longest_run": "Our DFT code, revPBE+D3 relaxation (18 atoms, 240 k-points, spin-polarised, 11 steps): 4.1 min on 16 vCPUs (Intel Xeon)"}, {"method": "rVV10", "program": "VASP 6.6.1", "values": {"volume": 11.28, "a": 5.83, "c": 3.45}, "minus_measured": {"volume": -0.18, "a": -0.038, "c": -0.008}, "volume_above_measured_percent": -1.5, "magnetic_order": "ferromagnetic"}, {"method": "vdW-DF-cx", "program": "VASP 6.6.1", "values": {"volume": 10.66, "a": 5.675, "c": 3.438}, "minus_measured": {"volume": -0.8, "a": -0.193, "c": -0.02}, "volume_above_measured_percent": -7.0, "magnetic_order": "antiferromagnetic, undecided"}, {"method": "vdW-DF2", "program": "VASP 6.6.1", "values": {"volume": 11.96, "a": 5.944, "c": 3.519}, "minus_measured": {"volume": 0.5, "a": 0.076, "c": 0.061}, "volume_above_measured_percent": 4.4, "magnetic_order": "ferromagnetic"}, {"method": "vdW-DF3-opt2", "program": "VASP 6.6.1", "values": {"volume": 10.76, "a": 5.693, "c": 3.452}, "minus_measured": {"volume": -0.7, "a": -0.175, "c": -0.006}, "volume_above_measured_percent": -6.1, "magnetic_order": "antiferromagnetic, undecided"}], "meta-GGAs": [{"method": "LAK", "program": "VASP 6.6.1", "values": {"volume": 12.45}, "minus_measured": {"volume": 0.99}, "volume_above_measured_percent": 8.7, "magnetic_order": "antiferromagnetic"}, {"method": "MS2", "program": "VASP 6.6.1", "notes": ["In our tests on magnetic metals, MS2's runs in VASP on one structure settled in states up to 0.17 eV per atom apart."], "values": {"volume": 10.85, "a": 5.75, "c": 3.41}, "minus_measured": {"volume": -0.61, "a": -0.118, "c": -0.048}, "volume_above_measured_percent": -5.3, "magnetic_order": "antiferromagnetic"}, {"method": "OFR2", "program": "VASP 6.6.1", "values": {"volume": 10.84, "a": 5.762, "c": 3.394}, "minus_measured": {"volume": -0.62, "a": -0.106, "c": -0.064}, "volume_above_measured_percent": -5.4, "magnetic_order": "ferromagnetic"}, {"method": "revTPSS", "program": "VASP 6.6.1", "values": {"volume": 10.71, "a": 5.736, "c": 3.381}, "minus_measured": {"volume": -0.75, "a": -0.132, "c": -0.077}, "volume_above_measured_percent": -6.6, "magnetic_order": "ferromagnetic"}, {"method": "r²SCAN", "program": "our DFT code", "values": {"volume": 10.95, "a": 5.783, "c": 3.403}, "minus_measured": {"volume": -0.51, "a": -0.085, "c": -0.055}, "volume_above_measured_percent": -4.4, "magnetic_order": "ferromagnetic", "vCPU_hours": 3.2, "H100_GPU_hours": 0.0012, "longest_run": "Our DFT code, r²SCAN single point (18 atoms, 180 k-points, spin-polarised, light settings): 3.2 min on 16 vCPUs (Intel Xeon)"}, {"method": "r²SCAN", "program": "VASP 6.6.1", "values": {"volume": 10.93, "a": 5.78, "c": 3.4}, "minus_measured": {"volume": -0.53, "a": -0.088, "c": -0.058}, "volume_above_measured_percent": -4.6, "magnetic_order": "ferromagnetic"}, {"method": "r²SCAN+D3", "program": "our DFT code", "values": {"volume": 10.8, "a": 5.759, "c": 3.384}, "minus_measured": {"volume": -0.66, "a": -0.109, "c": -0.074}, "volume_above_measured_percent": -5.7, "magnetic_order": "ferromagnetic", "vCPU_hours": 4.1, "longest_run": "Our DFT code, r²SCAN+D3 single point (9 atoms, 396 k-points, spin-polarised, light settings): 4.8 min on 4 vCPUs (AMD EPYC)"}, {"method": "r²SCAN+D4", "program": "our DFT code", "values": {"volume": 10.86, "a": 5.768, "c": 3.392}, "minus_measured": {"volume": -0.6, "a": -0.1, "c": -0.066}, "volume_above_measured_percent": -5.2, "magnetic_order": "ferromagnetic", "vCPU_hours": 3.3, "longest_run": "Our DFT code, r²SCAN+D4 single point (18 atoms, 198 k-points, spin-polarised, light settings): 2.6 min on 16 vCPUs (AMD EPYC)"}, {"method": "r²SCAN+rVV10", "program": "our DFT code", "values": {"volume": 10.87, "a": 5.77, "c": 3.392}, "minus_measured": {"volume": -0.59, "a": -0.098, "c": -0.066}, "volume_above_measured_percent": -5.1, "magnetic_order": "ferromagnetic", "vCPU_hours": 5.1, "longest_run": "Our DFT code, r²SCAN+rVV10 single point (18 atoms, 198 k-points, spin-polarised, light settings): 7.0 min on 16 vCPUs (Intel Xeon)"}, {"method": "r²SCAN, at 300 K with vibrations", "program": "Our DFT code; the learned potential PET-OMat", "structure_from": "r²SCAN", "calculation": "quasi-harmonic phonons", "magnetic_order_of_its_ground_state": "ferromagnetic", "notes": ["Learned potentials only chose its wavevectors and screened its stability.", "Those differ slightly, which adds to the error of any difference between the runs, and can by itself fail a check."], "values": {"volume": 11.1}, "details": {"volume": "and 10.95 without them"}, "minus_measured": {"volume": -0.36}, "vCPU_hours": 21, "longest_run": "Our DFT code, r²SCAN single point (18 atoms, 150 k-points, spin-polarised): 5.9 min on 16 vCPUs (AMD EPYC)"}], "functionals with a Hubbard U": [{"method": "PBE+U", "program": "our DFT code", "values": {"volume": 13.43}, "minus_measured": {"volume": 1.97}, "volume_above_measured_percent": 17.2, "magnetic_order": "antiferromagnetic, undecided", "vCPU_hours": 100, "longest_run": "Our DFT code, PBE+U relaxation (9 atoms, 360 k-points, spin-polarised, 25 steps): 22 min on 4 vCPUs (AMD EPYC)"}], "hybrid functionals": [{"method": "B3LYP", "program": "our DFT code", "values": {"volume": 12.89}, "minus_measured": {"volume": 1.43}, "volume_above_measured_percent": 12.5, "magnetic_order": "antiferromagnetic", "vCPU_hours": 131, "H100_GPU_hours": 0.0012, "longest_run": "Our DFT code, B3LYP relaxation (18 atoms, 144 k-points, spin-polarised, 9 steps): 1.7 h on 32 vCPUs (AMD EPYC)"}, {"method": "HSE06", "program": "our DFT code", "values": {"volume": 12.67}, "minus_measured": {"volume": 1.21}, "volume_above_measured_percent": 10.6, "magnetic_order": "antiferromagnetic", "vCPU_hours": 85, "H100_GPU_hours": 0.0012, "longest_run": "Our DFT code, HSE06 relaxation (18 atoms, 144 k-points, spin-polarised, 10 steps): 1.8 h on 32 vCPUs (Intel Xeon)"}, {"method": "HSE06+D3", "program": "our DFT code", "values": {"volume": 11.98}, "minus_measured": {"volume": 0.52}, "volume_above_measured_percent": 4.6, "magnetic_order": "antiferromagnetic", "vCPU_hours": 92, "longest_run": "Our DFT code, HSE06+D3 relaxation (18 atoms, 144 k-points, spin-polarised, 11 steps): 2.1 h on 32 vCPUs (Intel Xeon)"}, {"method": "HSEsol", "program": "our DFT code", "values": {"volume": 12.06}, "minus_measured": {"volume": 0.6}, "volume_above_measured_percent": 5.2, "magnetic_order": "antiferromagnetic", "vCPU_hours": 70, "H100_GPU_hours": 0.0012, "longest_run": "Our DFT code, HSEsol relaxation (18 atoms, 144 k-points, spin-polarised, 10 steps): 82 min on 32 vCPUs (AMD EPYC)"}, {"method": "PBE0", "program": "our DFT code", "values": {"volume": 12.63}, "minus_measured": {"volume": 1.17}, "volume_above_measured_percent": 10.3, "magnetic_order": "antiferromagnetic", "vCPU_hours": 226, "H100_GPU_hours": 0.0012, "longest_run": "Our DFT code, PBE0 relaxation (18 atoms, 144 k-points, spin-polarised, 14 steps): 4.6 h on 32 vCPUs (Intel Xeon)"}, {"method": "r²SCAN0", "program": "our DFT code", "values": {"volume": 13.07}, "minus_measured": {"volume": 1.61}, "volume_above_measured_percent": 14.1, "magnetic_order": "antiferromagnetic", "vCPU_hours": 101, "H100_GPU_hours": 0.0012, "longest_run": "Our DFT code, r²SCAN0 relaxation (18 atoms, 48 k-points, spin-polarised, 8 steps): 2.0 h on 16 vCPUs (Intel Xeon)"}, {"method": "r²SCANh", "program": "our DFT code", "values": {"volume": 11.93, "a": 6.064, "c": 3.372}, "minus_measured": {"volume": 0.47, "a": 0.196, "c": -0.086}, "volume_above_measured_percent": 4.1, "magnetic_order": "antiferromagnetic", "vCPU_hours": 61, "H100_GPU_hours": 0.0012, "longest_run": "Our DFT code, r²SCANh relaxation (18 atoms, 144 k-points, spin-polarised, 10 steps): 57 min on 32 vCPUs (AMD EPYC)"}]}, "without_a_value": [{"methods": ["SCAN in VASP"], "why": "Our set-up doesn't run it."}, {"methods": ["AFQMC on the volume, on r²SCAN in our DFT code"], "why": "Our set-up doesn't run it: As it's set up here, AFQMC walks closed shells at one k-point, so it takes only an insulator without moments, and this crystal isn't one."}], "notes_on_the_results": {"notes_on_several_methods": [{"methods": ["LAK", "PBE+U", "B3LYP", "HSE06", "HSE06+D3", "HSEsol", "PBE0", "r²SCAN0"], "note": "Its relaxed structure has space group Amm2."}]}}